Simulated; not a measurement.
{"formula": "Cs2Hg3S4", "space_group": "Ibam", "property": "cell", "units": {"volume": "Å³ per atom", "a": "Å", "b": "Å", "c": "Å"}, "notes": ["The measured volume is a single paper's, mostly at room temperature, and other papers' can differ from it by 1 or 2%.", "A calculated cell leaves out zero-point and thermal expansion, unless its method names them.", "The starting structure is a measured one from the Crystallography Open Database, with 18 atoms in the primitive cell.", "A method without structure_from relaxed the crystal itself. Its time sums all of its runs on this crystal, with any search of magnetic orders. A method with structure_from starts from that ground state, whose runs its time leaves out, and so does one with relaxed_again_from, which then relaxes the crystal by its own method. Runs on elements and free atoms, which many crystals share, are mostly left out too. Machines differ, so like runs' times can differ severalfold. K-points are counted before symmetry."], "measured": [{"quantity": "volume", "value": 29.2, "conditions": "at 293 K", "source": "Islam et al., Chemistry of Materials, 2014; COD 4002165"}, {"quantity": "a", "value": 6.278, "conditions": "at 293 K", "source": "Islam et al., Chemistry of Materials, 2014; COD 4002165"}, {"quantity": "b", "value": 11.601, "conditions": "at 293 K", "source": "Islam et al., Chemistry of Materials, 2014; COD 4002165"}, {"quantity": "c", "value": 14.431, "conditions": "at 293 K", "source": "Islam et al., Chemistry of Materials, 2014; COD 4002165"}], "calculated": {"the local density approximation": [{"method": "LDA", "program": "our DFT code", "values": {"volume": 27.24, "a": 6.193, "b": 11.402, "c": 13.888}, "minus_measured": {"volume": -1.96, "a": -0.085, "b": -0.199, "c": -0.543}, "volume_above_measured_percent": -6.7, "vCPU_hours": 0.12, "longest_run": "Our DFT code, LDA single point (18 atoms, 96 k-points): 22 s on 4 vCPUs (AMD EPYC)"}], "GGAs": [{"method": "AM05", "program": "VASP 6.6.1", "values": {"volume": 29.92, "a": 6.365, "b": 11.727, "c": 14.432}, "minus_measured": {"volume": 0.72, "a": 0.087, "b": 0.126, "c": 0.001}, "volume_above_measured_percent": 2.5}, {"method": "BLYP", "program": "our DFT code", "values": {"volume": 34.7, "a": 6.637, "b": 12.554, "c": 14.994}, "minus_measured": {"volume": 5.5, "a": 0.359, "b": 0.953, "c": 0.563}, "volume_above_measured_percent": 18.9, "vCPU_hours": 0.14, "longest_run": "Our DFT code, BLYP relaxation (18 atoms, 24 k-points, 6 steps): 25 s on 4 vCPUs (AMD EPYC)"}, {"method": "PBE", "program": "VASP 6.6.1", "values": {"volume": 31.44, "a": 6.448, "b": 11.98, "c": 14.652}, "minus_measured": {"volume": 2.24, "a": 0.17, "b": 0.379, "c": 0.221}, "volume_above_measured_percent": 7.7}, {"method": "PBE", "program": "our DFT code", "values": {"volume": 31.41, "a": 6.46, "b": 11.947, "c": 14.651}, "minus_measured": {"volume": 2.21, "a": 0.182, "b": 0.346, "c": 0.22}, "volume_above_measured_percent": 7.6, "vCPU_hours": 0.15, "longest_run": "Our DFT code, PBE single point (18 atoms, 24 k-points, spin-polarised): 31 s on 4 vCPUs (AMD EPYC)"}, {"method": "PBEsol", "program": "our DFT code", "values": {"volume": 28.73, "a": 6.306, "b": 11.544, "c": 14.209}, "minus_measured": {"volume": -0.47, "a": 0.028, "b": -0.057, "c": -0.222}, "volume_above_measured_percent": -1.6, "vCPU_hours": 0.12, "longest_run": "Our DFT code, PBEsol relaxation (18 atoms, 24 k-points, 6 steps): 21 s on 4 vCPUs (AMD EPYC)"}, {"method": "PBEsol", "program": "VASP 6.6.1", "values": {"volume": 28.77, "a": 6.288, "b": 11.573, "c": 14.23}, "minus_measured": {"volume": -0.43, "a": 0.01, "b": -0.028, "c": -0.201}, "volume_above_measured_percent": -1.5}, {"method": "revPBE", "program": "our DFT code", "values": {"volume": 33.95, "a": 6.561, "b": 12.432, "c": 14.986}, "minus_measured": {"volume": 4.75, "a": 0.283, "b": 0.831, "c": 0.555}, "volume_above_measured_percent": 16.3, "vCPU_hours": 0.18, "longest_run": "Our DFT code, revPBE single point (18 atoms, 24 k-points, spin-polarised): 37 s on 4 vCPUs (AMD EPYC)"}, {"method": "RPBE", "program": "our DFT code", "values": {"volume": 35.06, "a": 6.58, "b": 12.723, "c": 15.076}, "minus_measured": {"volume": 5.86, "a": 0.302, "b": 1.122, "c": 0.645}, "volume_above_measured_percent": 20.1, "vCPU_hours": 0.16, "longest_run": "Our DFT code, RPBE relaxation (18 atoms, 24 k-points, 7 steps): 27 s on 4 vCPUs (AMD EPYC)"}], "GGAs with dispersion forces": [{"method": "BEEF-vdW", "program": "VASP 6.6.1", "values": {"volume": 32.48, "a": 6.493, "b": 12.131, "c": 14.842}, "minus_measured": {"volume": 3.28, "a": 0.215, "b": 0.53, "c": 0.411}, "volume_above_measured_percent": 11.2}, {"method": "optB86b-vdW", "program": "VASP 6.6.1", "values": {"volume": 29.25, "a": 6.27, "b": 11.726, "c": 14.323}, "minus_measured": {"volume": 0.05, "a": -0.008, "b": 0.125, "c": -0.108}, "volume_above_measured_percent": 0.2}, {"method": "optB88-vdW", "program": "VASP 6.6.1", "values": {"volume": 29.92, "a": 6.325, "b": 11.823, "c": 14.405}, "minus_measured": {"volume": 0.72, "a": 0.047, "b": 0.222, "c": -0.026}, "volume_above_measured_percent": 2.5}, {"method": "PBE+D3", "program": "our DFT code", "values": {"volume": 29.4, "a": 6.325, "b": 11.643, "c": 14.374}, "minus_measured": {"volume": 0.2, "a": 0.047, "b": 0.042, "c": -0.057}, "volume_above_measured_percent": 0.7, "vCPU_hours": 0.16, "longest_run": "Our DFT code, PBE+D3 single point (18 atoms, 24 k-points, spin-polarised): 33 s on 4 vCPUs (AMD EPYC)"}, {"method": "rev-vdW-DF2", "program": "VASP 6.6.1", "values": {"volume": 29.49, "a": 6.289, "b": 11.765, "c": 14.347}, "minus_measured": {"volume": 0.29, "a": 0.011, "b": 0.164, "c": -0.084}, "volume_above_measured_percent": 1.0}, {"method": "revPBE+D3", "program": "our DFT code", "values": {"volume": 29.55, "a": 6.332, "b": 11.594, "c": 14.49}, "minus_measured": {"volume": 0.35, "a": 0.054, "b": -0.007, "c": 0.059}, "volume_above_measured_percent": 1.2, "vCPU_hours": 0.17, "longest_run": "Our DFT code, revPBE+D3 single point (18 atoms, 24 k-points, spin-polarised): 21 s on 4 vCPUs (AMD EPYC)"}, {"method": "rVV10", "program": "VASP 6.6.1", "values": {"volume": 30.1, "a": 6.346, "b": 11.855, "c": 14.402}, "minus_measured": {"volume": 0.9, "a": 0.068, "b": 0.254, "c": -0.029}, "volume_above_measured_percent": 3.1}, {"method": "vdW-DF-cx", "program": "VASP 6.6.1", "values": {"volume": 28.82, "a": 6.245, "b": 11.642, "c": 14.269}, "minus_measured": {"volume": -0.38, "a": -0.033, "b": 0.041, "c": -0.162}, "volume_above_measured_percent": -1.3}, {"method": "vdW-DF2", "program": "VASP 6.6.1", "values": {"volume": 33.26, "a": 6.555, "b": 12.348, "c": 14.791}, "minus_measured": {"volume": 4.06, "a": 0.277, "b": 0.747, "c": 0.36}, "volume_above_measured_percent": 13.9}, {"method": "vdW-DF3-opt2", "program": "VASP 6.6.1", "values": {"volume": 29.18, "a": 6.269, "b": 11.723, "c": 14.292}, "minus_measured": {"volume": -0.02, "a": -0.009, "b": 0.122, "c": -0.139}, "volume_above_measured_percent": -0.1}], "meta-GGAs": [{"method": "LAK", "program": "VASP 6.6.1", "values": {"volume": 31.37, "a": 6.398, "b": 12.068, "c": 14.626}, "minus_measured": {"volume": 2.17, "a": 0.12, "b": 0.467, "c": 0.195}, "volume_above_measured_percent": 7.4}, {"method": "MS2", "program": "VASP 6.6.1", "values": {"volume": 29.9, "a": 6.294, "b": 11.76, "c": 14.543}, "minus_measured": {"volume": 0.7, "a": 0.016, "b": 0.159, "c": 0.112}, "volume_above_measured_percent": 2.4}, {"method": "revTPSS", "program": "VASP 6.6.1", "values": {"volume": 29.9, "a": 6.283, "b": 11.76, "c": 14.567}, "minus_measured": {"volume": 0.7, "a": 0.005, "b": 0.159, "c": 0.136}, "volume_above_measured_percent": 2.4}, {"method": "r²SCAN", "program": "our DFT code", "values": {"volume": 30.12, "a": 6.333, "b": 11.778, "c": 14.536}, "minus_measured": {"volume": 0.92, "a": 0.055, "b": 0.177, "c": 0.105}, "volume_above_measured_percent": 3.2, "vCPU_hours": 0.15, "longest_run": "Our DFT code, r²SCAN single point (18 atoms, 80 k-points): 25 s on 4 vCPUs (AMD EPYC)"}, {"method": "r²SCAN", "program": "VASP 6.6.1", "values": {"volume": 30.13, "a": 6.327, "b": 11.796, "c": 14.535}, "minus_measured": {"volume": 0.93, "a": 0.049, "b": 0.195, "c": 0.104}, "volume_above_measured_percent": 3.2}, {"method": "r²SCAN", "program": "ABINIT 10.8.3", "values": {"volume": 30.29, "a": 6.342, "b": 11.797, "c": 14.575}, "minus_measured": {"volume": 1.09, "a": 0.064, "b": 0.196, "c": 0.144}, "volume_above_measured_percent": 3.7}, {"method": "r²SCAN+D3", "program": "our DFT code", "values": {"volume": 29.28, "a": 6.274, "b": 11.653, "c": 14.419}, "minus_measured": {"volume": 0.08, "a": -0.004, "b": 0.052, "c": -0.012}, "volume_above_measured_percent": 0.3, "vCPU_hours": 0.18, "longest_run": "Our DFT code, r²SCAN+D3 single point (18 atoms, 24 k-points, spin-polarised): 41 s on 4 vCPUs (AMD EPYC)"}, {"method": "r²SCAN+D4", "program": "our DFT code", "values": {"volume": 29.57, "a": 6.294, "b": 11.697, "c": 14.459}, "minus_measured": {"volume": 0.37, "a": 0.016, "b": 0.096, "c": 0.028}, "volume_above_measured_percent": 1.3, "vCPU_hours": 0.17, "longest_run": "Our DFT code, r²SCAN+D4 single point (18 atoms, 24 k-points, spin-polarised): 50 s on 4 vCPUs (AMD EPYC)"}, {"method": "r²SCAN+rVV10", "program": "our DFT code", "values": {"volume": 29.04, "a": 6.252, "b": 11.627, "c": 14.379}, "minus_measured": {"volume": -0.16, "a": -0.026, "b": 0.026, "c": -0.052}, "volume_above_measured_percent": -0.5, "vCPU_hours": 0.25, "longest_run": "Our DFT code, r²SCAN+rVV10 single point (18 atoms, 24 k-points, spin-polarised): 19 s on 4 vCPUs (AMD EPYC)"}, {"method": "r²SCAN-L", "program": "VASP 6.6.1", "values": {"volume": 30.11, "a": 6.319, "b": 11.799, "c": 14.54}, "minus_measured": {"volume": 0.91, "a": 0.041, "b": 0.198, "c": 0.109}, "volume_above_measured_percent": 3.1}, {"method": "SCAN", "program": "VASP 6.6.1", "values": {"volume": 29.88, "a": 6.29, "b": 11.875, "c": 14.401}, "minus_measured": {"volume": 0.68, "a": 0.012, "b": 0.274, "c": -0.03}, "volume_above_measured_percent": 2.3}], "hybrid functionals": [{"method": "B3LYP", "program": "our DFT code", "values": {"volume": 33.11, "a": 6.52, "b": 12.291, "c": 14.873}, "minus_measured": {"volume": 3.91, "a": 0.242, "b": 0.69, "c": 0.442}, "volume_above_measured_percent": 13.4, "vCPU_hours": 1.0, "longest_run": "Our DFT code, B3LYP relaxation (18 atoms, 12 k-points, 5 steps): 92 s on 16 vCPUs (Intel Xeon)"}, {"method": "HSE06", "program": "our DFT code", "values": {"volume": 30.62, "a": 6.392, "b": 11.787, "c": 14.631}, "minus_measured": {"volume": 1.42, "a": 0.114, "b": 0.186, "c": 0.2}, "volume_above_measured_percent": 4.9, "vCPU_hours": 0.88, "longest_run": "Our DFT code, HSE06 relaxation (18 atoms, 12 k-points, 5 steps): 46 s on 16 vCPUs (AMD EPYC)"}, {"method": "HSE06", "program": "VASP 6.6.1", "values": {"volume": 30.35, "a": 6.393, "b": 11.71, "c": 14.592}, "minus_measured": {"volume": 1.15, "a": 0.115, "b": 0.109, "c": 0.161}, "volume_above_measured_percent": 3.9}, {"method": "HSE06+D3", "program": "our DFT code", "values": {"volume": 28.25, "a": 6.224, "b": 11.454, "c": 14.268}, "minus_measured": {"volume": -0.95, "a": -0.054, "b": -0.147, "c": -0.163}, "volume_above_measured_percent": -3.2, "vCPU_hours": 0.62, "longest_run": "Our DFT code, HSE06+D3 relaxation (18 atoms, 12 k-points, 5 steps): 41 s on 16 vCPUs (AMD EPYC)"}, {"method": "HSEsol", "program": "our DFT code", "values": {"volume": 28.81, "a": 6.287, "b": 11.518, "c": 14.324}, "minus_measured": {"volume": -0.39, "a": 0.009, "b": -0.083, "c": -0.107}, "volume_above_measured_percent": -1.3, "vCPU_hours": 1.8, "longest_run": "Our DFT code, HSEsol relaxation (18 atoms, 12 k-points, 6 steps): 4.6 min on 16 vCPUs (AMD EPYC)"}, {"method": "PBE0", "program": "our DFT code", "values": {"volume": 30.5, "a": 6.385, "b": 11.765, "c": 14.616}, "minus_measured": {"volume": 1.3, "a": 0.107, "b": 0.164, "c": 0.185}, "volume_above_measured_percent": 4.5, "vCPU_hours": 1.1, "longest_run": "Our DFT code, PBE0 relaxation (18 atoms, 12 k-points, 5 steps): 2.1 min on 16 vCPUs (AMD EPYC)"}, {"method": "r²SCAN0", "program": "our DFT code", "values": {"volume": 29.81, "a": 6.316, "b": 11.691, "c": 14.536}, "minus_measured": {"volume": 0.61, "a": 0.038, "b": 0.09, "c": 0.105}, "volume_above_measured_percent": 2.1, "vCPU_hours": 1.1, "longest_run": "Our DFT code, r²SCAN0 relaxation (18 atoms, 12 k-points, 4 steps): 2.0 min on 16 vCPUs (AMD EPYC)"}, {"method": "r²SCANh", "program": "our DFT code", "values": {"volume": 30.02, "a": 6.321, "b": 11.76, "c": 14.54}, "minus_measured": {"volume": 0.82, "a": 0.043, "b": 0.159, "c": 0.109}, "volume_above_measured_percent": 2.8, "vCPU_hours": 0.68, "longest_run": "Our DFT code, r²SCANh relaxation (18 atoms, 12 k-points, 4 steps): 69 s on 16 vCPUs (Intel Xeon)"}]}, "without_a_value": [{"methods": ["OFR2 in VASP"], "why": "Our set-up doesn't run it."}]}